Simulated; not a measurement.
{"formula": "HoN", "space_group": "Fm-3m", "property": "magnetic order and moments", "units": {}, "notes": ["A real order can be non-collinear, or repeat over a longer distance than any of the few arrangements that are calculated.", "The measured volume is a single paper's, mostly at room temperature, and other papers' can differ from it by 1 or 2%.", "The starting structure is a measured one from the Crystallography Open Database, with 2 atoms in the primitive cell.", "Our PAW files hold the 4f electrons of Ho in the core, as those of a trivalent ion, so its 4f moments and levels are left out unless a method treats that shell by name.", "A method without structure_from relaxed the crystal itself. Its time sums all of its runs on this crystal, with any search of magnetic orders. A method with structure_from starts from that ground state, whose runs its time leaves out, and so does one with relaxed_again_from, which then relaxes the crystal by its own method. Runs on elements and free atoms, which many crystals share, are mostly left out too. Machines differ, so like runs' times can differ severalfold. K-points are counted before symmetry."], "measured": [{"quantity": "magnetic order", "value": "ferromagnetic", "conditions": "at 1.3 K, by neutron diffraction", "source": "Wilkinson et al., Journal of Applied Physics, 1960", "remark": "The calculation holds the 4f electrons of Ho in the core, and so leaves out their moments."}], "calculated": {"the local density approximation": [{"method": "LDA, among collinear orders", "program": "our DFT code", "values": {"magnetic order": "none"}, "volume_above_measured_percent": -5.6, "vCPU_hours": 0.017, "longest_run": "Our DFT code, LDA relaxation (2 atoms, 20×20×20 k-mesh, 4 steps): 4 s on 4 vCPUs (AMD EPYC)"}], "GGAs": [{"method": "AM05, among collinear orders", "program": "VASP 6.6.1", "values": {"magnetic order": "none"}, "volume_above_measured_percent": -3.1}, {"method": "BLYP, among collinear orders", "program": "our DFT code", "values": {"magnetic order": "none"}, "volume_above_measured_percent": 3.6, "vCPU_hours": 0.01, "longest_run": "Our DFT code, BLYP relaxation (2 atoms, 9×9×9 k-mesh, 7 steps): 2 s on 4 vCPUs (AMD EPYC)"}, {"method": "PBE, among collinear orders", "program": "VASP 6.6.1", "values": {"magnetic order": "none"}, "volume_above_measured_percent": 0.4}, {"method": "PBE, among collinear orders", "program": "our DFT code", "values": {"magnetic order": "none"}, "volume_above_measured_percent": 0.3, "vCPU_hours": 0.014, "longest_run": "Our DFT code, PBE relaxation (2 atoms, 19×19×19 k-mesh, 4 steps): 4 s on 4 vCPUs (AMD EPYC)"}, {"method": "PBEsol, among collinear orders", "program": "our DFT code", "values": {"magnetic order": "none"}, "volume_above_measured_percent": -3.1, "vCPU_hours": 0.014, "longest_run": "Our DFT code, PBEsol relaxation (2 atoms, 20×20×20 k-mesh, 4 steps): 3 s on 4 vCPUs (AMD EPYC)"}, {"method": "PBEsol, among collinear orders", "program": "VASP 6.6.1", "values": {"magnetic order": "none"}, "volume_above_measured_percent": -3.0}, {"method": "revPBE, among collinear orders", "program": "our DFT code", "values": {"magnetic order": "none"}, "volume_above_measured_percent": 2.0, "vCPU_hours": 0.01, "longest_run": "Our DFT code, revPBE relaxation (2 atoms, 9×9×9 k-mesh, 6 steps): 2 s on 4 vCPUs (AMD EPYC)"}, {"method": "RPBE, among collinear orders", "program": "our DFT code", "values": {"magnetic order": "none"}, "volume_above_measured_percent": 2.7, "vCPU_hours": 0.01, "longest_run": "Our DFT code, RPBE relaxation (2 atoms, 9×9×9 k-mesh, 6 steps): 2 s on 4 vCPUs (AMD EPYC)"}], "GGAs with dispersion forces": [{"method": "BEEF-vdW, among collinear orders", "program": "VASP 6.6.1", "values": {"magnetic order": "none"}, "volume_above_measured_percent": 1.1}, {"method": "optB86b-vdW, among collinear orders", "program": "VASP 6.6.1", "values": {"magnetic order": "none"}, "volume_above_measured_percent": -1.4}, {"method": "optB88-vdW, among collinear orders", "program": "VASP 6.6.1", "values": {"magnetic order": "none"}, "volume_above_measured_percent": -0.2}, {"method": "PBE+D3, among collinear orders", "program": "our DFT code", "values": {"magnetic order": "none"}, "volume_above_measured_percent": -1.9, "vCPU_hours": 0.016, "longest_run": "Our DFT code, PBE+D3 relaxation (2 atoms, 15×15×15 k-mesh, 4 steps): 2 s on 4 vCPUs (AMD EPYC)"}, {"method": "rev-vdW-DF2, among collinear orders", "program": "VASP 6.6.1", "values": {"magnetic order": "none"}, "volume_above_measured_percent": -1.3}, {"method": "revPBE+D3, among collinear orders", "program": "our DFT code", "values": {"magnetic order": "none"}, "volume_above_measured_percent": -2.2, "vCPU_hours": 0.014, "longest_run": "Our DFT code, revPBE+D3 relaxation (2 atoms, 19×19×19 k-mesh, 4 steps): 4 s on 4 vCPUs (AMD EPYC)"}, {"method": "rVV10, among collinear orders", "program": "VASP 6.6.1", "values": {"magnetic order": "none"}, "volume_above_measured_percent": 2.5}, {"method": "vdW-DF-cx, among collinear orders", "program": "VASP 6.6.1", "values": {"magnetic order": "none"}, "volume_above_measured_percent": -2.3}, {"method": "vdW-DF2, among collinear orders", "program": "VASP 6.6.1", "values": {"magnetic order": "none"}, "volume_above_measured_percent": 6.2}, {"method": "vdW-DF3-opt2, among collinear orders", "program": "VASP 6.6.1", "values": {"magnetic order": "none"}, "volume_above_measured_percent": -1.7}], "meta-GGAs": [{"method": "LAK, among collinear orders", "program": "VASP 6.6.1", "values": {"magnetic order": "none"}, "volume_above_measured_percent": 1.5}, {"method": "MS2, among collinear orders", "program": "VASP 6.6.1", "values": {"magnetic order": "none"}, "volume_above_measured_percent": -2.6}, {"method": "OFR2, among collinear orders", "program": "VASP 6.6.1", "values": {"magnetic order": "none"}, "volume_above_measured_percent": -2.3}, {"method": "revTPSS, among collinear orders", "program": "VASP 6.6.1", "values": {"magnetic order": "none"}, "volume_above_measured_percent": -1.1}, {"method": "r²SCAN+D3, among collinear orders", "program": "our DFT code", "values": {"magnetic order": "none"}, "volume_above_measured_percent": -2.2, "vCPU_hours": 0.0089, "longest_run": "Our DFT code, r²SCAN+D3 relaxation (2 atoms, 9×9×9 k-mesh, 4 steps): 2 s on 4 vCPUs (AMD EPYC)"}, {"method": "r²SCAN+D4, among collinear orders", "program": "our DFT code", "values": {"magnetic order": "none"}, "volume_above_measured_percent": -1.9, "vCPU_hours": 0.0078, "longest_run": "Our DFT code, r²SCAN+D4 relaxation (2 atoms, 9×9×9 k-mesh, 4 steps): 2 s on 4 vCPUs (AMD EPYC)"}, {"method": "r²SCAN+rVV10, among collinear orders", "program": "our DFT code", "values": {"magnetic order": "none"}, "volume_above_measured_percent": -2.0, "vCPU_hours": 0.012, "longest_run": "Our DFT code, r²SCAN+rVV10 relaxation (2 atoms, 9×9×9 k-mesh, 4 steps): 3 s on 4 vCPUs (AMD EPYC)"}, {"method": "r²SCAN, among collinear orders", "program": "our DFT code", "values": {"magnetic order": "none"}, "volume_above_measured_percent": -1.2, "vCPU_hours": 0.011, "longest_run": "Our DFT code, r²SCAN relaxation (2 atoms, 9×9×9 k-mesh, 5 steps): 3 s on 4 vCPUs (Intel Xeon)"}, {"method": "r²SCAN, among collinear orders", "program": "VASP 6.6.1", "values": {"magnetic order": "none"}, "volume_above_measured_percent": -0.8}, {"method": "SCAN, among collinear orders", "program": "VASP 6.6.1", "values": {"magnetic order": "none"}, "volume_above_measured_percent": -2.0}], "hybrid functionals": [{"method": "B3LYP, among a few collinear orders from r²SCAN's search", "program": "our DFT code", "values": {"magnetic order": "none"}, "volume_above_measured_percent": 1.5, "vCPU_hours": 0.14, "longest_run": "Our DFT code, B3LYP relaxation (2 atoms, 7×7×7 k-mesh, 4 steps): 24 s on 16 vCPUs (AMD EPYC)"}, {"method": "HSE06+D3, among a few collinear orders from r²SCAN's search", "program": "our DFT code", "values": {"magnetic order": "none"}, "volume_above_measured_percent": -4.3, "vCPU_hours": 0.21, "longest_run": "Our DFT code, HSE06+D3 relaxation (2 atoms, 7×7×7 k-mesh, 5 steps): 38 s on 16 vCPUs (Intel Xeon)"}, {"method": "HSE06, among a few collinear orders from r²SCAN's search", "program": "our DFT code", "values": {"magnetic order": "none"}, "volume_above_measured_percent": -1.3, "vCPU_hours": 0.096, "longest_run": "Our DFT code, HSE06 relaxation (2 atoms, 7×7×7 k-mesh, 4 steps): 14 s on 16 vCPUs (AMD EPYC)"}, {"method": "HSEsol, among a few collinear orders from r²SCAN's search", "program": "our DFT code", "values": {"magnetic order": "none"}, "volume_above_measured_percent": -3.5, "vCPU_hours": 0.12, "longest_run": "Our DFT code, HSEsol relaxation (2 atoms, 7×7×7 k-mesh, 5 steps): 21 s on 16 vCPUs (AMD EPYC)"}, {"method": "PBE0, among a few collinear orders from r²SCAN's search", "program": "our DFT code", "values": {"magnetic order": "none"}, "volume_above_measured_percent": -1.2, "vCPU_hours": 0.15, "longest_run": "Our DFT code, PBE0 relaxation (2 atoms, 7×7×7 k-mesh, 2 steps): 19 s on 16 vCPUs (Intel Xeon)"}, {"method": "r²SCAN0, among a few collinear orders from r²SCAN's search", "program": "our DFT code", "values": {"magnetic order": "none"}, "volume_above_measured_percent": -1.9, "vCPU_hours": 0.12, "longest_run": "Our DFT code, r²SCAN0 relaxation (2 atoms, 7×7×7 k-mesh, 4 steps): 20 s on 16 vCPUs (Intel Xeon)"}, {"method": "r²SCANh, among a few collinear orders from r²SCAN's search", "program": "our DFT code", "values": {"magnetic order": "none"}, "volume_above_measured_percent": -1.5, "vCPU_hours": 0.14, "longest_run": "Our DFT code, r²SCANh relaxation (2 atoms, 7×7×7 k-mesh, 4 steps): 21 s on 16 vCPUs (Intel Xeon)"}]}, "without_a_value": [{"methods": ["HSE06 in VASP"], "why": "Our set-up doesn't run it."}, {"methods": ["r²SCAN in ABINIT"], "why": "Our set-up doesn't run it."}, {"methods": ["r²SCAN-L in VASP"], "why": "Our set-up doesn't run it."}]}